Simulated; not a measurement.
{"formula": "Ir", "space_group": "Fm-3m", "property": "cell", "units": {"volume": "Å³ per atom", "a": "Å"}, "notes": ["The measured volume is a single paper's, mostly at room temperature, and other papers' can differ from it by 1 or 2%.", "A calculated cell leaves out zero-point and thermal expansion, unless its method names them.", "The starting structure is a measured one from the Crystallography Open Database, with 1 atom in the primitive cell.", "A method without structure_from relaxed the crystal itself. Its time sums all of its runs on this crystal, with any search of magnetic orders. A method with structure_from starts from that ground state, whose runs its time leaves out, and so does one with relaxed_again_from, which then relaxes the crystal by its own method. Runs on elements and free atoms, which many crystals share, are mostly left out too. Machines differ, so like runs' times can differ severalfold. K-points are counted before symmetry."], "measured": [{"quantity": "volume", "value": 14.14, "conditions": "at an unlisted temperature", "source": "Wyckoff, Crystal Structures, volume 1, 1963; COD 9008470"}, {"quantity": "a", "value": 3.839, "conditions": "at an unlisted temperature", "source": "Wyckoff, Crystal Structures, volume 1, 1963; COD 9008470"}], "calculated": {"the local density approximation": [{"method": "LDA", "program": "our DFT code", "values": {"volume": 13.84, "a": 3.811}, "minus_measured": {"volume": -0.3, "a": -0.028}, "volume_above_measured_percent": -2.2, "vCPU_hours": 0.026, "longest_run": "Our DFT code, LDA single point (2 atoms, 2,048 k-points, spin-polarised, light settings): 8 s on 4 vCPUs (Intel Xeon)"}], "GGAs": [{"method": "AM05", "program": "VASP 6.6.1", "values": {"volume": 13.93, "a": 3.819}, "minus_measured": {"volume": -0.21, "a": -0.02}, "volume_above_measured_percent": -1.5}, {"method": "BLYP", "program": "our DFT code", "values": {"volume": 15.24, "a": 3.936}, "minus_measured": {"volume": 1.1, "a": 0.097}, "volume_above_measured_percent": 7.8, "vCPU_hours": 0.032, "longest_run": "Our DFT code, BLYP relaxation (1 atom, 18×18×18 k-mesh, 6 steps): 8 s on 4 vCPUs (Intel Xeon)"}, {"method": "PBE", "program": "our DFT code", "values": {"volume": 14.5, "a": 3.871}, "minus_measured": {"volume": 0.36, "a": 0.032}, "volume_above_measured_percent": 2.5, "vCPU_hours": 0.03, "longest_run": "Our DFT code, PBE relaxation (1 atom, 18×18×18 k-mesh, 5 steps): 6 s on 4 vCPUs (Intel Xeon)"}, {"method": "PBEsol", "program": "our DFT code", "values": {"volume": 14.05, "a": 3.83}, "minus_measured": {"volume": -0.09, "a": -0.009}, "volume_above_measured_percent": -0.7, "vCPU_hours": 0.024, "longest_run": "Our DFT code, PBEsol single point (2 atoms, 2,048 k-points, spin-polarised, light settings): 5 s on 4 vCPUs (Intel Xeon)"}, {"method": "revPBE", "program": "our DFT code", "values": {"volume": 14.62, "a": 3.882}, "minus_measured": {"volume": 0.48, "a": 0.043}, "volume_above_measured_percent": 3.4, "vCPU_hours": 0.03, "longest_run": "Our DFT code, revPBE relaxation (1 atom, 18×18×18 k-mesh, 5 steps): 8 s on 4 vCPUs (Intel Xeon)"}, {"method": "RPBE", "program": "our DFT code", "values": {"volume": 14.67, "a": 3.886}, "minus_measured": {"volume": 0.53, "a": 0.047}, "volume_above_measured_percent": 3.7, "vCPU_hours": 0.029, "longest_run": "Our DFT code, RPBE relaxation (1 atom, 24×24×24 k-mesh, 4 steps): 9 s on 4 vCPUs (Intel Xeon)"}, {"method": "PBEsol, at 300 K with vibrations, on the crystal relaxed again in that", "program": "Our DFT code; the learned potential PET-OMAD; the learned potential PET-MAD; the learned potential PET-OMat", "relaxed_again_from": "r²SCAN", "calculation": "quasi-harmonic phonons", "notes": ["Learned potentials only chose its wavevectors and screened its stability."], "values": {"volume": 14.13}, "details": {"volume": "and 14.05 without them"}, "minus_measured": {"volume": -0.01}, "vCPU_hours": 0.25, "longest_run": "Our DFT code, PBEsol single point (6 atoms, 336 k-points): 18 s on 4 vCPUs (Intel Xeon)"}], "GGAs with dispersion forces": [{"method": "BEEF-vdW", "program": "VASP 6.6.1", "values": {"volume": 14.64, "a": 3.883}, "minus_measured": {"volume": 0.5, "a": 0.044}, "volume_above_measured_percent": 3.5}, {"method": "optB86b-vdW", "program": "VASP 6.6.1", "values": {"volume": 14.3, "a": 3.853}, "minus_measured": {"volume": 0.16, "a": 0.014}, "volume_above_measured_percent": 1.1}, {"method": "optB88-vdW", "program": "VASP 6.6.1", "values": {"volume": 14.6, "a": 3.88}, "minus_measured": {"volume": 0.46, "a": 0.041}, "volume_above_measured_percent": 3.2}, {"method": "PBE+D3", "program": "our DFT code", "values": {"volume": 14.16, "a": 3.84}, "minus_measured": {"volume": 0.02, "a": 0.001}, "volume_above_measured_percent": 0.1, "vCPU_hours": 0.027, "longest_run": "Our DFT code, PBE+D3 relaxation (1 atom, 18×18×18 k-mesh, 5 steps): 7 s on 4 vCPUs (Intel Xeon)"}, {"method": "rev-vdW-DF2", "program": "VASP 6.6.1", "values": {"volume": 14.33, "a": 3.855}, "minus_measured": {"volume": 0.19, "a": 0.016}, "volume_above_measured_percent": 1.3}, {"method": "revPBE+D3", "program": "our DFT code", "values": {"volume": 13.99, "a": 3.825}, "minus_measured": {"volume": -0.15, "a": -0.014}, "volume_above_measured_percent": -1.1, "vCPU_hours": 0.037, "longest_run": "Our DFT code, revPBE+D3 relaxation (1 atom, 18×18×18 k-mesh, 6 steps): 9 s on 4 vCPUs (Intel Xeon)"}, {"method": "rVV10", "program": "VASP 6.6.1", "values": {"volume": 14.99, "a": 3.914}, "minus_measured": {"volume": 0.85, "a": 0.075}, "volume_above_measured_percent": 6.0}, {"method": "vdW-DF-cx", "program": "VASP 6.6.1", "values": {"volume": 14.13, "a": 3.838}, "minus_measured": {"volume": -0.01, "a": -0.001}, "volume_above_measured_percent": -0.1}, {"method": "vdW-DF2", "program": "VASP 6.6.1", "values": {"volume": 15.8, "a": 3.983}, "minus_measured": {"volume": 1.66, "a": 0.144}, "volume_above_measured_percent": 11.7}, {"method": "vdW-DF3-opt2", "program": "VASP 6.6.1", "values": {"volume": 14.3, "a": 3.853}, "minus_measured": {"volume": 0.16, "a": 0.014}, "volume_above_measured_percent": 1.1}], "meta-GGAs": [{"method": "LAK", "program": "VASP 6.6.1", "values": {"volume": 14.55, "a": 3.875}, "minus_measured": {"volume": 0.41, "a": 0.036}, "volume_above_measured_percent": 2.8}, {"method": "MS2", "program": "VASP 6.6.1", "values": {"volume": 13.93, "a": 3.82}, "minus_measured": {"volume": -0.21, "a": -0.019}, "volume_above_measured_percent": -1.5}, {"method": "OFR2", "program": "VASP 6.6.1", "values": {"volume": 14.09, "a": 3.834}, "minus_measured": {"volume": -0.05, "a": -0.005}, "volume_above_measured_percent": -0.4}, {"method": "revTPSS", "program": "VASP 6.6.1", "values": {"volume": 14.0, "a": 3.826}, "minus_measured": {"volume": -0.14, "a": -0.013}, "volume_above_measured_percent": -1.0}, {"method": "r²SCAN", "program": "our DFT code", "values": {"volume": 14.2, "a": 3.844}, "minus_measured": {"volume": 0.06, "a": 0.005}, "volume_above_measured_percent": 0.4, "vCPU_hours": 0.038, "longest_run": "Our DFT code, r²SCAN single point (2 atoms, 2,048 k-points, spin-polarised, light settings): 9 s on 4 vCPUs (AMD EPYC)"}, {"method": "r²SCAN", "program": "VASP 6.6.1", "values": {"volume": 14.19, "a": 3.843}, "minus_measured": {"volume": 0.05, "a": 0.004}, "volume_above_measured_percent": 0.3}, {"method": "r²SCAN+D3", "program": "our DFT code", "values": {"volume": 14.06, "a": 3.831}, "minus_measured": {"volume": -0.08, "a": -0.008}, "volume_above_measured_percent": -0.6, "vCPU_hours": 0.04, "longest_run": "Our DFT code, r²SCAN+D3 single point (2 atoms, 2,048 k-points, spin-polarised, light settings): 10 s on 4 vCPUs (AMD EPYC)"}, {"method": "r²SCAN+D4", "program": "our DFT code", "values": {"volume": 14.1, "a": 3.835}, "minus_measured": {"volume": -0.04, "a": -0.004}, "volume_above_measured_percent": -0.3, "vCPU_hours": 0.053, "longest_run": "Our DFT code, r²SCAN+D4 relaxation (1 atom, 24×24×24 k-mesh, 4 steps): 13 s on 4 vCPUs (Intel Xeon)"}, {"method": "r²SCAN+rVV10", "program": "our DFT code", "values": {"volume": 14.08, "a": 3.833}, "minus_measured": {"volume": -0.06, "a": -0.006}, "volume_above_measured_percent": -0.4, "vCPU_hours": 0.04, "longest_run": "Our DFT code, r²SCAN+rVV10 single point (2 atoms, 2,048 k-points, spin-polarised, light settings): 7 s on 4 vCPUs (AMD EPYC)"}, {"method": "SCAN", "program": "VASP 6.6.1", "values": {"volume": 13.86, "a": 3.813}, "minus_measured": {"volume": -0.28, "a": -0.026}, "volume_above_measured_percent": -2.0}, {"method": "r²SCAN, at 300 K with vibrations", "program": "Our DFT code; the learned potential PET-OMAD; the learned potential PET-MAD; the learned potential PET-OMat", "structure_from": "r²SCAN", "calculation": "quasi-harmonic phonons", "notes": ["Learned potentials only chose its wavevectors and screened its stability."], "values": {"volume": 14.29}, "details": {"volume": "and 14.20 without them"}, "minus_measured": {"volume": 0.15}, "vCPU_hours": 0.64, "longest_run": "Our DFT code, r²SCAN single point (6 atoms, 336 k-points): 54 s on 4 vCPUs (AMD EPYC)"}], "hybrid functionals": [{"method": "B3LYP", "program": "our DFT code", "values": {"volume": 14.66, "a": 3.885}, "minus_measured": {"volume": 0.52, "a": 0.046}, "volume_above_measured_percent": 3.7, "vCPU_hours": 1.5, "longest_run": "Our DFT code, B3LYP relaxation (1 atom, 14×14×14 k-mesh, 5 steps): 2.1 min on 16 vCPUs (AMD EPYC)"}, {"method": "HSE06", "program": "our DFT code", "values": {"volume": 13.99, "a": 3.825}, "minus_measured": {"volume": -0.15, "a": -0.014}, "volume_above_measured_percent": -1.1, "vCPU_hours": 0.59, "longest_run": "Our DFT code, HSE06 relaxation (1 atom, 14×14×14 k-mesh, 5 steps): 57 s on 16 vCPUs (AMD EPYC)"}, {"method": "HSE06+D3", "program": "our DFT code", "values": {"volume": 13.57, "a": 3.787}, "minus_measured": {"volume": -0.57, "a": -0.052}, "volume_above_measured_percent": -4.0, "vCPU_hours": 0.81, "longest_run": "Our DFT code, HSE06+D3 relaxation (1 atom, 15×15×15 k-mesh, 5 steps): 78 s on 16 vCPUs (Intel Xeon)"}, {"method": "HSEsol", "program": "our DFT code", "values": {"volume": 13.74, "a": 3.802}, "minus_measured": {"volume": -0.4, "a": -0.037}, "volume_above_measured_percent": -2.8, "vCPU_hours": 0.71, "longest_run": "Our DFT code, HSEsol relaxation (1 atom, 14×14×14 k-mesh, 5 steps): 79 s on 16 vCPUs (AMD EPYC)"}, {"method": "PBE0", "program": "our DFT code", "values": {"volume": 13.99, "a": 3.825}, "minus_measured": {"volume": -0.15, "a": -0.014}, "volume_above_measured_percent": -1.1, "vCPU_hours": 8.1, "longest_run": "Our DFT code, PBE0 single point (1 atom, 17×17×17 k-mesh, spin-polarised): 5.8 min on 16 vCPUs (Intel Xeon)"}, {"method": "r²SCAN0", "program": "our DFT code", "values": {"volume": 13.84, "a": 3.811}, "minus_measured": {"volume": -0.3, "a": -0.028}, "volume_above_measured_percent": -2.1, "vCPU_hours": 0.89, "longest_run": "Our DFT code, r²SCAN0 relaxation (1 atom, 14×14×14 k-mesh, 5 steps): 82 s on 16 vCPUs (AMD EPYC)"}, {"method": "r²SCANh", "program": "our DFT code", "values": {"volume": 14.05, "a": 3.831}, "minus_measured": {"volume": -0.09, "a": -0.008}, "volume_above_measured_percent": -0.7, "vCPU_hours": 0.91, "longest_run": "Our DFT code, r²SCANh single point (1 atom, 14×14×14 k-mesh, spin-polarised): 85 s on 16 vCPUs (AMD EPYC)"}]}, "without_a_value": [{"methods": ["AFQMC on the volume, on r²SCAN in our DFT code"], "why": "Our set-up doesn't run it: As it's set up here, AFQMC walks closed shells at one k-point, so it takes only an insulator without moments, and this crystal isn't one."}]}